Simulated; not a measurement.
{"formula": "GaN", "space_group": "P6_3mc", "property": "optical phonons", "units": {"highest phonon at Γ without LO–TO splitting": "cm⁻¹"}, "notes": ["A measured frequency includes anharmonicity, which a harmonic one leaves out, and a mode that the measurement doesn't see can lie higher.", "The starting structure is a calculated one from the Materials Project, with 4 atoms in the primitive cell.", "A method without structure_from relaxed the crystal itself. Its time sums all of its runs on this crystal, with any search of magnetic orders. A method with structure_from starts from that ground state, whose runs its time leaves out, and so does one with relaxed_again_from, which then relaxes the crystal by its own method. Runs on elements and free atoms, which many crystals share, are mostly left out too. Machines differ, so like runs' times can differ severalfold. K-points are counted before symmetry."], "measured": [{"quantity": "highest zone-centre phonon that isn't an LO mode", "value": 692, "conditions": "a silent mode, inactive in Raman and infrared spectra, at 300 K, by inelastic x-ray scattering, on a single crystal", "source": "Ruf et al., Physical Review Letters, 2001"}], "calculated": {"learned potentials": [{"method": "PET-MAD, harmonic, on a structure that the potential relaxed and DFT didn't", "program": "the learned potential PET-MAD", "relaxed_again_from": "r²SCAN", "calculation": "harmonic phonons in a learned potential", "values": {"highest phonon at Γ without LO–TO splitting": 682}, "minus_measured": {"highest phonon at Γ without LO–TO splitting": -10}, "vCPU_hours": 0.043, "longest_run": "phonopy, phonon spectrum and thermal properties from given force constants (4 atoms): 2 s on 4 vCPUs (AMD EPYC)"}, {"method": "PET-OMAD, harmonic, on a structure that the potential relaxed and DFT didn't", "program": "the learned potential PET-OMAD", "relaxed_again_from": "r²SCAN", "calculation": "harmonic phonons in a learned potential", "values": {"highest phonon at Γ without LO–TO splitting": 674}, "minus_measured": {"highest phonon at Γ without LO–TO splitting": -18}, "vCPU_hours": 0.034, "longest_run": "phonopy, phonon spectrum and thermal properties from given force constants (4 atoms): 2 s on 4 vCPUs (AMD EPYC)"}, {"method": "PET-OMat, harmonic, on a structure that the potential relaxed and DFT didn't", "program": "the learned potential PET-OMat", "relaxed_again_from": "r²SCAN", "calculation": "harmonic phonons in a learned potential", "values": {"highest phonon at Γ without LO–TO splitting": 666}, "minus_measured": {"highest phonon at Γ without LO–TO splitting": -26}, "vCPU_hours": 0.03, "longest_run": "phonopy, phonon spectrum and thermal properties from given force constants (4 atoms): 2 s on 4 vCPUs (AMD EPYC)"}], "the local density approximation": [{"method": "LDA", "program": "our DFT code", "structure_from": "LDA", "calculation": "lattice dynamics at Γ", "values": {"highest phonon at Γ without LO–TO splitting": 699}, "minus_measured": {"highest phonon at Γ without LO–TO splitting": 7}, "vCPU_hours": 0.012, "longest_run": "Our DFT code, LDA DFPT Γ-point phonons with their ground state (4 atoms, 486 k-points): 11 s on 4 vCPUs (Intel Xeon)"}], "GGAs": [{"method": "AM05", "program": "VASP 6.6.1", "structure_from": "AM05", "calculation": "lattice dynamics at Γ", "values": {"highest phonon at Γ without LO–TO splitting": 678}, "minus_measured": {"highest phonon at Γ without LO–TO splitting": -14}}, {"method": "BLYP", "program": "our DFT code", "structure_from": "BLYP", "calculation": "lattice dynamics at Γ", "values": {"highest phonon at Γ without LO–TO splitting": 637}, "minus_measured": {"highest phonon at Γ without LO–TO splitting": -55}, "vCPU_hours": 0.0089, "longest_run": "Our DFT code, BLYP DFPT Γ-point phonons with their ground state (4 atoms, 320 k-points): 8 s on 4 vCPUs (Intel Xeon)"}, {"method": "PBE", "program": "our DFT code", "structure_from": "PBE", "calculation": "lattice dynamics at Γ", "values": {"highest phonon at Γ without LO–TO splitting": 657}, "minus_measured": {"highest phonon at Γ without LO–TO splitting": -35}, "vCPU_hours": 0.01, "longest_run": "Our DFT code, PBE DFPT Γ-point phonons with their ground state (4 atoms, 405 k-points): 9 s on 4 vCPUs (Intel Xeon)"}, {"method": "PBEsol", "program": "our DFT code", "structure_from": "PBEsol", "calculation": "lattice dynamics at Γ", "values": {"highest phonon at Γ without LO–TO splitting": 678}, "minus_measured": {"highest phonon at Γ without LO–TO splitting": -14}, "vCPU_hours": 0.029, "longest_run": "Our DFT code, PBEsol DFPT Γ-point phonons with their ground state (4 atoms, 486 k-points): 26 s on 4 vCPUs (Intel Xeon)"}, {"method": "PBEsol, harmonic, on the crystal relaxed again in that", "program": "our DFT code", "relaxed_again_from": "r²SCAN", "calculation": "harmonic phonons", "values": {"highest phonon at Γ without LO–TO splitting": 678}, "minus_measured": {"highest phonon at Γ without LO–TO splitting": -14}, "vCPU_hours": 0.75, "longest_run": "Our DFT code, PBEsol DFPT permittivity and Born charges with their ground state (4 atoms, 486 k-points, 1,152-point k-mesh for the field's response in a reduced basis): 36 s on 4 vCPUs (Intel Xeon)"}, {"method": "revPBE", "program": "our DFT code", "structure_from": "revPBE", "calculation": "lattice dynamics at Γ", "values": {"highest phonon at Γ without LO–TO splitting": 646}, "minus_measured": {"highest phonon at Γ without LO–TO splitting": -46}, "vCPU_hours": 0.01, "longest_run": "Our DFT code, revPBE DFPT Γ-point phonons with their ground state (4 atoms, 405 k-points): 9 s on 4 vCPUs (Intel Xeon)"}, {"method": "RPBE", "program": "our DFT code", "structure_from": "RPBE", "calculation": "lattice dynamics at Γ", "values": {"highest phonon at Γ without LO–TO splitting": 642}, "minus_measured": {"highest phonon at Γ without LO–TO splitting": -50}, "vCPU_hours": 0.012, "longest_run": "Our DFT code, RPBE DFPT Γ-point phonons with their ground state (4 atoms, 405 k-points): 11 s on 4 vCPUs (Intel Xeon)"}], "GGAs with dispersion forces": [{"method": "BEEF-vdW", "program": "VASP 6.6.1", "structure_from": "BEEF-vdW", "calculation": "lattice dynamics at Γ", "values": {"highest phonon at Γ without LO–TO splitting": 651}, "minus_measured": {"highest phonon at Γ without LO–TO splitting": -41}}, {"method": "optB86b-vdW", "program": "VASP 6.6.1", "structure_from": "optB86b-vdW", "calculation": "lattice dynamics at Γ", "values": {"highest phonon at Γ without LO–TO splitting": 668}, "minus_measured": {"highest phonon at Γ without LO–TO splitting": -24}}, {"method": "optB88-vdW", "program": "VASP 6.6.1", "structure_from": "optB88-vdW", "calculation": "lattice dynamics at Γ", "values": {"highest phonon at Γ without LO–TO splitting": 661}, "minus_measured": {"highest phonon at Γ without LO–TO splitting": -31}}, {"method": "PBE+D3", "program": "our DFT code", "structure_from": "PBE+D3", "calculation": "lattice dynamics at Γ", "values": {"highest phonon at Γ without LO–TO splitting": 674}, "minus_measured": {"highest phonon at Γ without LO–TO splitting": -18}, "vCPU_hours": 0.026, "longest_run": "Our DFT code, PBE+D3 DFPT Γ-point phonons with their ground state (4 atoms, 405 k-points): 23 s on 4 vCPUs (Intel Xeon)"}, {"method": "rev-vdW-DF2", "program": "VASP 6.6.1", "structure_from": "rev-vdW-DF2", "calculation": "lattice dynamics at Γ", "values": {"highest phonon at Γ without LO–TO splitting": 665}, "minus_measured": {"highest phonon at Γ without LO–TO splitting": -27}}, {"method": "revPBE+D3", "program": "our DFT code", "structure_from": "revPBE+D3", "calculation": "lattice dynamics at Γ", "values": {"highest phonon at Γ without LO–TO splitting": 680}, "minus_measured": {"highest phonon at Γ without LO–TO splitting": -12}, "vCPU_hours": 0.0089, "longest_run": "Our DFT code, revPBE+D3 DFPT Γ-point phonons with their ground state (4 atoms, 405 k-points): 8 s on 4 vCPUs (Intel Xeon)"}, {"method": "rVV10", "program": "VASP 6.6.1", "structure_from": "rVV10", "calculation": "lattice dynamics at Γ", "values": {"highest phonon at Γ without LO–TO splitting": 646}, "minus_measured": {"highest phonon at Γ without LO–TO splitting": -46}}, {"method": "vdW-DF-cx", "program": "VASP 6.6.1", "structure_from": "vdW-DF-cx", "calculation": "lattice dynamics at Γ", "values": {"highest phonon at Γ without LO–TO splitting": 673}, "minus_measured": {"highest phonon at Γ without LO–TO splitting": -19}}, {"method": "vdW-DF2", "program": "VASP 6.6.1", "structure_from": "vdW-DF2", "calculation": "lattice dynamics at Γ", "values": {"highest phonon at Γ without LO–TO splitting": 617}, "minus_measured": {"highest phonon at Γ without LO–TO splitting": -75}}, {"method": "vdW-DF3-opt2", "program": "VASP 6.6.1", "structure_from": "vdW-DF3-opt2", "calculation": "lattice dynamics at Γ", "values": {"highest phonon at Γ without LO–TO splitting": 667}, "minus_measured": {"highest phonon at Γ without LO–TO splitting": -25}}], "meta-GGAs": [{"method": "LAK", "program": "VASP 6.6.1", "structure_from": "LAK", "calculation": "lattice dynamics at Γ", "values": {"highest phonon at Γ without LO–TO splitting": 693}, "minus_measured": {"highest phonon at Γ without LO–TO splitting": 1}}, {"method": "MS2", "program": "VASP 6.6.1", "structure_from": "MS2", "calculation": "lattice dynamics at Γ", "values": {"highest phonon at Γ without LO–TO splitting": 684}, "minus_measured": {"highest phonon at Γ without LO–TO splitting": -8}}, {"method": "OFR2", "program": "VASP 6.6.1", "structure_from": "OFR2", "calculation": "lattice dynamics at Γ", "values": {"highest phonon at Γ without LO–TO splitting": 677}, "minus_measured": {"highest phonon at Γ without LO–TO splitting": -15}}, {"method": "revTPSS", "program": "VASP 6.6.1", "structure_from": "revTPSS", "calculation": "lattice dynamics at Γ", "values": {"highest phonon at Γ without LO–TO splitting": 669}, "minus_measured": {"highest phonon at Γ without LO–TO splitting": -23}}, {"method": "r²SCAN", "program": "our DFT code", "structure_from": "r²SCAN", "calculation": "lattice dynamics at Γ", "values": {"highest phonon at Γ without LO–TO splitting": 696}, "minus_measured": {"highest phonon at Γ without LO–TO splitting": 4}, "vCPU_hours": 0.03, "longest_run": "Our DFT code, r²SCAN DFPT Γ-point phonons with their ground state (4 atoms, 486 k-points): 27 s on 4 vCPUs (Intel Xeon)"}, {"method": "r²SCAN+D3", "program": "our DFT code", "structure_from": "r²SCAN+D3", "calculation": "lattice dynamics at Γ", "values": {"highest phonon at Γ without LO–TO splitting": 704}, "minus_measured": {"highest phonon at Γ without LO–TO splitting": 12}, "vCPU_hours": 0.028, "longest_run": "Our DFT code, r²SCAN+D3 DFPT Γ-point phonons with their ground state (4 atoms, 486 k-points): 25 s on 4 vCPUs (Intel Xeon)"}, {"method": "r²SCAN+D4", "program": "our DFT code", "structure_from": "r²SCAN+D4", "calculation": "lattice dynamics at Γ", "values": {"highest phonon at Γ without LO–TO splitting": 706}, "minus_measured": {"highest phonon at Γ without LO–TO splitting": 14}, "vCPU_hours": 0.02, "longest_run": "Our DFT code, r²SCAN+D4 finite-difference Γ-point phonons with their ground state (4 atoms, 486 k-points): 18 s on 4 vCPUs (Intel Xeon)"}, {"method": "r²SCAN+rVV10", "program": "our DFT code", "structure_from": "r²SCAN+rVV10", "calculation": "lattice dynamics at Γ", "values": {"highest phonon at Γ without LO–TO splitting": 701}, "minus_measured": {"highest phonon at Γ without LO–TO splitting": 9}, "vCPU_hours": 0.062, "longest_run": "Our DFT code, r²SCAN+rVV10 finite-difference Γ-point phonons with their ground state (4 atoms, 486 k-points): 56 s on 4 vCPUs (Intel Xeon)"}, {"method": "r²SCAN, harmonic", "program": "our DFT code", "structure_from": "r²SCAN", "calculation": "harmonic phonons", "values": {"highest phonon at Γ without LO–TO splitting": 696}, "minus_measured": {"highest phonon at Γ without LO–TO splitting": 4}, "vCPU_hours": 1.5, "longest_run": "Our DFT code, r²SCAN DFPT permittivity and Born charges with their ground state (4 atoms, 486 k-points, 600-point k-mesh for the field's response in a reduced basis): 54 s on 4 vCPUs (Intel Xeon)"}, {"method": "r²SCAN-L", "program": "VASP 6.6.1", "structure_from": "r²SCAN-L", "calculation": "lattice dynamics at Γ", "values": {"highest phonon at Γ without LO–TO splitting": 672}, "minus_measured": {"highest phonon at Γ without LO–TO splitting": -20}}, {"method": "SCAN", "program": "VASP 6.6.1", "structure_from": "SCAN", "calculation": "lattice dynamics at Γ", "values": {"highest phonon at Γ without LO–TO splitting": 689}, "minus_measured": {"highest phonon at Γ without LO–TO splitting": -3}}], "hybrid functionals": [{"method": "B3LYP", "program": "our DFT code", "structure_from": "B3LYP", "calculation": "lattice dynamics at Γ", "values": {"highest phonon at Γ without LO–TO splitting": 688}, "minus_measured": {"highest phonon at Γ without LO–TO splitting": -4}, "vCPU_hours": 0.91, "longest_run": "Our DFT code, B3LYP DFPT Γ-point phonons with their ground state (4 atoms, 405 k-points): 3.4 min on 16 vCPUs (Intel Xeon)"}, {"method": "HSE06", "program": "our DFT code", "structure_from": "HSE06", "calculation": "lattice dynamics at Γ", "values": {"highest phonon at Γ without LO–TO splitting": 708}, "minus_measured": {"highest phonon at Γ without LO–TO splitting": 16}, "vCPU_hours": 0.97, "longest_run": "Our DFT code, HSE06 DFPT Γ-point phonons with their ground state (4 atoms, 486 k-points): 3.6 min on 16 vCPUs (Intel Xeon)"}, {"method": "HSE06+D3", "program": "our DFT code", "structure_from": "HSE06+D3", "calculation": "lattice dynamics at Γ", "values": {"highest phonon at Γ without LO–TO splitting": 727}, "minus_measured": {"highest phonon at Γ without LO–TO splitting": 35}, "vCPU_hours": 0.4, "longest_run": "Our DFT code, HSE06+D3 DFPT Γ-point phonons with their ground state (4 atoms, 486 k-points): 90 s on 16 vCPUs (Intel Xeon)"}, {"method": "HSEsol", "program": "our DFT code", "structure_from": "HSEsol", "calculation": "lattice dynamics at Γ", "values": {"highest phonon at Γ without LO–TO splitting": 722}, "minus_measured": {"highest phonon at Γ without LO–TO splitting": 30}, "vCPU_hours": 1.1, "longest_run": "Our DFT code, HSEsol DFPT Γ-point phonons with their ground state (4 atoms, 486 k-points): 4.0 min on 16 vCPUs (Intel Xeon)"}, {"method": "PBE0", "program": "our DFT code", "structure_from": "PBE0", "calculation": "lattice dynamics at Γ", "values": {"highest phonon at Γ without LO–TO splitting": 710}, "minus_measured": {"highest phonon at Γ without LO–TO splitting": 18}, "vCPU_hours": 1.4, "longest_run": "Our DFT code, PBE0 DFPT Γ-point phonons with their ground state (4 atoms, 486 k-points): 5.2 min on 16 vCPUs (Intel Xeon)"}, {"method": "r²SCAN0", "program": "our DFT code", "structure_from": "r²SCAN0", "calculation": "lattice dynamics at Γ", "values": {"highest phonon at Γ without LO–TO splitting": 732}, "minus_measured": {"highest phonon at Γ without LO–TO splitting": 40}, "vCPU_hours": 2.6, "longest_run": "Our DFT code, r²SCAN0 DFPT Γ-point phonons with their ground state (4 atoms, 486 k-points): 9.6 min on 16 vCPUs (Intel Xeon)"}, {"method": "r²SCANh", "program": "our DFT code", "structure_from": "r²SCANh", "calculation": "lattice dynamics at Γ", "values": {"highest phonon at Γ without LO–TO splitting": 711}, "minus_measured": {"highest phonon at Γ without LO–TO splitting": 19}, "vCPU_hours": 1.7, "longest_run": "Our DFT code, r²SCANh DFPT Γ-point phonons with their ground state (4 atoms, 486 k-points): 6.5 min on 16 vCPUs (Intel Xeon)"}]}}